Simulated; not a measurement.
{"formula": "CuZn", "space_group": "Pm-3m", "property": "stiffness", "units": {"bulk modulus": "GPa", "elastic constant C₁₁": "GPa", "elastic constant C₁₂": "GPa", "elastic constant C₄₄": "GPa"}, "notes": ["Crystals usually soften as they warm, so a modulus that is measured at room temperature tends to lie below the true one at 0 K.", "The starting structure is a measured one from the Crystallography Open Database, with 2 atoms in the primitive cell.", "A method without structure_from relaxed the crystal itself. Its time sums all of its runs on this crystal, with any search of magnetic orders. A method with structure_from starts from that ground state, whose runs its time leaves out, and so does one with relaxed_again_from, which then relaxes the crystal by its own method. Runs on elements and free atoms, which many crystals share, are mostly left out too. Machines differ, so like runs' times can differ severalfold. K-points are counted before symmetry."], "measured": [{"quantity": "bulk modulus", "value": 116.2, "source": "quoted by Alsalmi et al., Physical Review Materials, 2018"}, {"quantity": "elastic constant C₁₁", "value": 129.1, "source": "quoted by Alsalmi et al., Physical Review Materials, 2018"}, {"quantity": "elastic constant C₁₂", "value": 109.7, "source": "quoted by Alsalmi et al., Physical Review Materials, 2018"}, {"quantity": "elastic constant C₄₄", "value": 82.4, "source": "quoted by Alsalmi et al., Physical Review Materials, 2018"}], "calculated": {"learned potentials": [{"method": "PET-MAD, Reuss's bound at 300 K, on a structure that the potential relaxed and DFT didn't", "program": "the learned potential PET-MAD", "relaxed_again_from": "r²SCAN", "calculation": "quasi-harmonic phonons in a learned potential", "values": {"bulk modulus": 105}, "details": {"bulk modulus": "and 117.0 at 0 K without vibrations"}, "minus_measured": {"bulk modulus": -11}, "vCPU_hours": 0.043, "longest_run": "The learned potential PET-MAD, relaxation, and quasi-harmonic phonons in supercells (2-atom unit cell): 29 s on 4 vCPUs (Intel Xeon)"}], "the local density approximation": [{"method": "LDA", "program": "our DFT code", "structure_from": "LDA", "calculation": "small strains", "values": {"bulk modulus": 156, "elastic constant C₁₁": 163, "elastic constant C₁₂": 152, "elastic constant C₄₄": 105}, "minus_measured": {"bulk modulus": 40, "elastic constant C₁₁": 34, "elastic constant C₁₂": 42, "elastic constant C₄₄": 23}, "vCPU_hours": 0.067, "longest_run": "Our DFT code, LDA relaxation in a fixed cell for the elastic constants (2 atoms, 28×28×28 k-mesh, 1 step): 11 s on 16 vCPUs (Intel Xeon)"}], "GGAs": [{"method": "AM05", "program": "VASP 6.6.1", "structure_from": "AM05", "calculation": "small strains", "values": {"bulk modulus": 136, "elastic constant C₁₁": 145, "elastic constant C₁₂": 132, "elastic constant C₄₄": 99.4}, "minus_measured": {"bulk modulus": 20, "elastic constant C₁₁": 16, "elastic constant C₁₂": 22, "elastic constant C₄₄": 17.0}}, {"method": "BLYP", "program": "our DFT code", "structure_from": "BLYP", "calculation": "small strains", "values": {"bulk modulus": 91.6, "elastic constant C₁₁": 93.6, "elastic constant C₁₂": 90.7, "elastic constant C₄₄": 59.3}, "minus_measured": {"bulk modulus": -24.6, "elastic constant C₁₁": -35.5, "elastic constant C₁₂": -19.0, "elastic constant C₄₄": -23.1}, "vCPU_hours": 0.058, "longest_run": "Our DFT code, BLYP relaxation in a fixed cell for the elastic constants (2 atoms, 27×27×27 k-mesh, 1 step): 8 s on 16 vCPUs (Intel Xeon)"}, {"method": "PBE", "program": "our DFT code", "structure_from": "PBE", "calculation": "small strains", "values": {"bulk modulus": 116, "elastic constant C₁₁": 122, "elastic constant C₁₂": 112, "elastic constant C₄₄": 86.7}, "minus_measured": {"bulk modulus": 0, "elastic constant C₁₁": -7, "elastic constant C₁₂": 2, "elastic constant C₄₄": 4.3}, "vCPU_hours": 0.053, "longest_run": "Our DFT code, PBE relaxation in a fixed cell for the elastic constants (2 atoms, 27×27×27 k-mesh, 1 step): 8 s on 16 vCPUs (AMD EPYC)"}, {"method": "PBEsol", "program": "our DFT code", "structure_from": "PBEsol", "calculation": "small strains", "values": {"bulk modulus": 138, "elastic constant C₁₁": 146, "elastic constant C₁₂": 134, "elastic constant C₄₄": 98.0}, "minus_measured": {"bulk modulus": 22, "elastic constant C₁₁": 17, "elastic constant C₁₂": 24, "elastic constant C₄₄": 15.6}, "vCPU_hours": 0.071, "longest_run": "Our DFT code, PBEsol relaxation in a fixed cell for the elastic constants (2 atoms, 28×28×28 k-mesh, 1 step): 10 s on 16 vCPUs (Intel Xeon)"}, {"method": "revPBE", "program": "our DFT code", "structure_from": "revPBE", "calculation": "small strains", "values": {"bulk modulus": 105, "elastic constant C₁₁": 112, "elastic constant C₁₂": 102, "elastic constant C₄₄": 81.4}, "minus_measured": {"bulk modulus": -11, "elastic constant C₁₁": -17, "elastic constant C₁₂": -8, "elastic constant C₄₄": -1.0}, "vCPU_hours": 0.044, "longest_run": "Our DFT code, revPBE relaxation in a fixed cell for the elastic constants (2 atoms, 27×27×27 k-mesh, 1 step): 5 s on 16 vCPUs (AMD EPYC)"}, {"method": "RPBE", "program": "our DFT code", "structure_from": "RPBE", "calculation": "small strains", "values": {"bulk modulus": 102, "elastic constant C₁₁": 108, "elastic constant C₁₂": 98.3, "elastic constant C₄₄": 79.4}, "minus_measured": {"bulk modulus": -14, "elastic constant C₁₁": -21, "elastic constant C₁₂": -11.4, "elastic constant C₄₄": -3.0}, "vCPU_hours": 0.044, "longest_run": "Our DFT code, RPBE relaxation in a fixed cell for the elastic constants (2 atoms, 27×27×27 k-mesh, 1 step): 6 s on 16 vCPUs (AMD EPYC)"}], "GGAs with dispersion forces": [{"method": "BEEF-vdW", "program": "VASP 6.6.1", "structure_from": "BEEF-vdW", "calculation": "small strains", "values": {"bulk modulus": 103, "elastic constant C₁₁": 113, "elastic constant C₁₂": 98.4, "elastic constant C₄₄": 78.5}, "minus_measured": {"bulk modulus": -13, "elastic constant C₁₁": -16, "elastic constant C₁₂": -11.3, "elastic constant C₄₄": -3.9}}, {"method": "optB86b-vdW", "program": "VASP 6.6.1", "structure_from": "optB86b-vdW", "calculation": "small strains", "values": {"bulk modulus": 125, "elastic constant C₁₁": 132, "elastic constant C₁₂": 122, "elastic constant C₄₄": 86.3}, "minus_measured": {"bulk modulus": 9, "elastic constant C₁₁": 3, "elastic constant C₁₂": 12, "elastic constant C₄₄": 3.9}}, {"method": "optB88-vdW", "program": "VASP 6.6.1", "structure_from": "optB88-vdW", "calculation": "small strains", "values": {"bulk modulus": 115, "elastic constant C₁₁": 121, "elastic constant C₁₂": 112, "elastic constant C₄₄": 75.0}, "minus_measured": {"bulk modulus": -1, "elastic constant C₁₁": -8, "elastic constant C₁₂": 2, "elastic constant C₄₄": -7.4}}, {"method": "PBE+D3", "program": "our DFT code", "structure_from": "PBE+D3", "calculation": "small strains", "values": {"bulk modulus": 136, "elastic constant C₁₁": 144, "elastic constant C₁₂": 132, "elastic constant C₄₄": 102}, "minus_measured": {"bulk modulus": 20, "elastic constant C₁₁": 15, "elastic constant C₁₂": 22, "elastic constant C₄₄": 20}, "vCPU_hours": 0.062, "longest_run": "Our DFT code, PBE+D3 relaxation in a fixed cell for the elastic constants (2 atoms, 28×28×28 k-mesh, 1 step): 7 s on 16 vCPUs (AMD EPYC)"}, {"method": "rev-vdW-DF2", "program": "VASP 6.6.1", "structure_from": "rev-vdW-DF2", "calculation": "small strains", "values": {"bulk modulus": 121, "elastic constant C₁₁": 128, "elastic constant C₁₂": 118, "elastic constant C₄₄": 83.3}, "minus_measured": {"bulk modulus": 5, "elastic constant C₁₁": -1, "elastic constant C₁₂": 8, "elastic constant C₄₄": 0.9}}, {"method": "revPBE+D3", "program": "our DFT code", "structure_from": "revPBE+D3", "calculation": "small strains", "values": {"bulk modulus": 145, "elastic constant C₁₁": 154, "elastic constant C₁₂": 140, "elastic constant C₄₄": 115}, "minus_measured": {"bulk modulus": 29, "elastic constant C₁₁": 25, "elastic constant C₁₂": 30, "elastic constant C₄₄": 33}, "vCPU_hours": 0.044, "longest_run": "Our DFT code, revPBE+D3 relaxation in a fixed cell for the elastic constants (2 atoms, 28×28×28 k-mesh, 1 step): 5 s on 16 vCPUs (AMD EPYC)"}, {"method": "rVV10", "program": "VASP 6.6.1", "structure_from": "rVV10", "calculation": "small strains", "values": {"bulk modulus": 114, "elastic constant C₁₁": 121, "elastic constant C₁₂": 110, "elastic constant C₄₄": 81.2}, "minus_measured": {"bulk modulus": -2, "elastic constant C₁₁": -8, "elastic constant C₁₂": 0, "elastic constant C₄₄": -1.2}}, {"method": "vdW-DF-cx", "program": "VASP 6.6.1", "structure_from": "vdW-DF-cx", "calculation": "small strains", "values": {"bulk modulus": 132, "elastic constant C₁₁": 139, "elastic constant C₁₂": 128, "elastic constant C₄₄": 92.5}, "minus_measured": {"bulk modulus": 16, "elastic constant C₁₁": 10, "elastic constant C₁₂": 18, "elastic constant C₄₄": 10.1}}, {"method": "vdW-DF2", "program": "VASP 6.6.1", "structure_from": "vdW-DF2", "calculation": "small strains", "values": {"bulk modulus": 78.4, "elastic constant C₁₁": 80.4, "elastic constant C₁₂": 77.4, "elastic constant C₄₄": 50.6}, "minus_measured": {"bulk modulus": -37.8, "elastic constant C₁₁": -48.7, "elastic constant C₁₂": -32.3, "elastic constant C₄₄": -31.8}}, {"method": "vdW-DF3-opt2", "program": "VASP 6.6.1", "structure_from": "vdW-DF3-opt2", "calculation": "small strains", "values": {"bulk modulus": 124, "elastic constant C₁₁": 130, "elastic constant C₁₂": 120, "elastic constant C₄₄": 84.2}, "minus_measured": {"bulk modulus": 8, "elastic constant C₁₁": 1, "elastic constant C₁₂": 10, "elastic constant C₄₄": 1.8}}], "meta-GGAs": [{"method": "LAK", "program": "VASP 6.6.1", "structure_from": "LAK", "calculation": "small strains", "values": {"bulk modulus": 120, "elastic constant C₁₁": 136, "elastic constant C₁₂": 112, "elastic constant C₄₄": 94.2}, "minus_measured": {"bulk modulus": 4, "elastic constant C₁₁": 7, "elastic constant C₁₂": 2, "elastic constant C₄₄": 11.8}}, {"method": "MS2", "program": "VASP 6.6.1", "structure_from": "MS2", "calculation": "small strains", "values": {"bulk modulus": 140, "elastic constant C₁₁": 149, "elastic constant C₁₂": 136, "elastic constant C₄₄": 98.9}, "minus_measured": {"bulk modulus": 24, "elastic constant C₁₁": 20, "elastic constant C₁₂": 26, "elastic constant C₄₄": 16.5}}, {"method": "OFR2", "program": "VASP 6.6.1", "structure_from": "OFR2", "calculation": "small strains", "values": {"bulk modulus": 141, "elastic constant C₁₁": 148, "elastic constant C₁₂": 137, "elastic constant C₄₄": 96.5}, "minus_measured": {"bulk modulus": 25, "elastic constant C₁₁": 19, "elastic constant C₁₂": 27, "elastic constant C₄₄": 14.1}}, {"method": "revTPSS", "program": "VASP 6.6.1", "structure_from": "revTPSS", "calculation": "small strains", "values": {"bulk modulus": 145, "elastic constant C₁₁": 155, "elastic constant C₁₂": 140, "elastic constant C₄₄": 107}, "minus_measured": {"bulk modulus": 29, "elastic constant C₁₁": 26, "elastic constant C₁₂": 30, "elastic constant C₄₄": 25}}, {"method": "r²SCAN", "program": "our DFT code", "structure_from": "r²SCAN", "calculation": "small strains", "values": {"bulk modulus": 136, "elastic constant C₁₁": 147, "elastic constant C₁₂": 130, "elastic constant C₄₄": 98.0}, "minus_measured": {"bulk modulus": 20, "elastic constant C₁₁": 18, "elastic constant C₁₂": 20, "elastic constant C₄₄": 15.6}, "vCPU_hours": 0.11, "longest_run": "Our DFT code, r²SCAN relaxation in a fixed cell for the elastic constants (2 atoms, 28×28×28 k-mesh, 1 step): 14 s on 16 vCPUs (AMD EPYC)"}, {"method": "r²SCAN", "program": "VASP 6.6.1", "structure_from": "r²SCAN", "calculation": "small strains", "values": {"bulk modulus": 135, "elastic constant C₁₁": 146, "elastic constant C₁₂": 129, "elastic constant C₄₄": 96.9}, "minus_measured": {"bulk modulus": 19, "elastic constant C₁₁": 17, "elastic constant C₁₂": 19, "elastic constant C₄₄": 14.5}}, {"method": "r²SCAN+D3", "program": "our DFT code", "structure_from": "r²SCAN+D3", "calculation": "small strains", "values": {"bulk modulus": 146, "elastic constant C₁₁": 158, "elastic constant C₁₂": 140, "elastic constant C₄₄": 107}, "minus_measured": {"bulk modulus": 30, "elastic constant C₁₁": 29, "elastic constant C₁₂": 30, "elastic constant C₄₄": 25}, "vCPU_hours": 0.084, "longest_run": "Our DFT code, r²SCAN+D3 relaxation in a fixed cell for the elastic constants (2 atoms, 28×28×28 k-mesh, 1 step): 10 s on 16 vCPUs (AMD EPYC)"}, {"method": "r²SCAN+D4", "program": "our DFT code", "structure_from": "r²SCAN+D4", "calculation": "small strains", "values": {"bulk modulus": 142, "elastic constant C₁₁": 153, "elastic constant C₁₂": 136, "elastic constant C₄₄": 103}, "minus_measured": {"bulk modulus": 26, "elastic constant C₁₁": 24, "elastic constant C₁₂": 26, "elastic constant C₄₄": 21}, "vCPU_hours": 0.11, "longest_run": "Our DFT code, r²SCAN+D4 relaxation in a fixed cell for the elastic constants (2 atoms, 28×28×28 k-mesh, 1 step): 21 s on 4 vCPUs (Intel Xeon)"}, {"method": "r²SCAN+rVV10", "program": "our DFT code", "structure_from": "r²SCAN+rVV10", "calculation": "small strains", "values": {"bulk modulus": 142, "elastic constant C₁₁": 154, "elastic constant C₁₂": 136, "elastic constant C₄₄": 103}, "minus_measured": {"bulk modulus": 26, "elastic constant C₁₁": 25, "elastic constant C₁₂": 26, "elastic constant C₄₄": 21}, "vCPU_hours": 0.39, "longest_run": "Our DFT code, r²SCAN+rVV10 relaxation in a fixed cell for the elastic constants (2 atoms, 28×28×28 k-mesh, 1 step): 45 s on 16 vCPUs (AMD EPYC)"}, {"method": "r²SCAN, Reuss's bound at 300 K", "program": "Our DFT code; the learned potential PET-OMAD; the learned potential PET-MAD; the learned potential PET-OMat", "structure_from": "r²SCAN", "calculation": "quasi-harmonic phonons", "notes": ["Learned potentials only chose its wavevectors and screened its stability."], "values": {"bulk modulus": 124}, "details": {"bulk modulus": "and 134.6 at 0 K without vibrations"}, "minus_measured": {"bulk modulus": 8}, "vCPU_hours": 2.7, "longest_run": "Our DFT code, r²SCAN single point (12 atoms, 180 k-points): 2.0 min on 4 vCPUs (Intel Xeon)", "notes_on_the_results": {"notes": ["The crystal is stable throughout the zone in the learned potential PET-MAD, on a structure that the potential relaxed and DFT didn't. But in the learned potentials PET-OMAD and PET-OMat, which relax the structure in place of DFT, the crystal has imaginary modes of 25i and 17i cm⁻¹ at rest or under a slight strain."]}}, {"method": "SCAN", "program": "VASP 6.6.1", "structure_from": "SCAN", "calculation": "small strains", "values": {"bulk modulus": 137, "elastic constant C₁₁": 145, "elastic constant C₁₂": 133, "elastic constant C₄₄": 101}, "minus_measured": {"bulk modulus": 21, "elastic constant C₁₁": 16, "elastic constant C₁₂": 23, "elastic constant C₄₄": 19}}], "hybrid functionals": [{"method": "HSE06", "program": "our DFT code", "structure_from": "HSE06", "calculation": "small strains in HSE06", "caution": "Some of these results are doubtful; see the notes after them.", "values": {"bulk modulus": 112}, "minus_measured": {"bulk modulus": -4}, "vCPU_hours": 2.3, "longest_run": "Our DFT code, HSE06 single point for the elastic constants (2 atoms, 2,916 k-points): 2.7 min on 16 vCPUs (AMD EPYC)", "notes_on_the_results": {"notes": ["The stiffness against some strain depends too strongly on the k-mesh.", "With 2,916 k-points on the coarse mesh in place of 2,197, the bulk and shear moduli are 111 and 40.6 GPa, and single strains' stiffnesses move by up to 62%."]}}, {"method": "HSE06+D3", "program": "our DFT code", "structure_from": "HSE06+D3", "calculation": "small strains in HSE06", "notes": ["Our DFT code strained the relaxed crystal in HSE06+D3. Its stresses are corrected for a coarse k-mesh by runs of r²SCAN+rVV10."], "caution": "Some of these results are doubtful; see the notes after them.", "values": {"bulk modulus": 137, "elastic constant C₁₁": 153, "elastic constant C₁₂": 129, "elastic constant C₄₄": 114}, "minus_measured": {"bulk modulus": 21, "elastic constant C₁₁": 24, "elastic constant C₁₂": 19, "elastic constant C₄₄": 32}, "vCPU_hours": 2.4, "longest_run": "Our DFT code, HSE06+D3 single point for the elastic constants (2 atoms, 2,916 k-points): 3.0 min on 16 vCPUs (AMD EPYC)", "notes_on_the_results": {"notes": ["r²SCAN has next to no gap there, so that correction is rough.", "With 2,916 k-points on the coarse mesh in place of 2,048, the bulk and shear moduli are 137 and 50.7 GPa, and single strains' stiffnesses move by up to 14%."]}}, {"method": "HSEsol", "program": "our DFT code", "structure_from": "HSEsol", "calculation": "small strains in a hybrid", "notes": ["Our DFT code strained the relaxed crystal in HSEsol. Its stresses are corrected for a coarse k-mesh by runs of r²SCAN."], "caution": "Some of these results are doubtful; see the notes after them.", "values": {"bulk modulus": 128, "elastic constant C₁₁": 141, "elastic constant C₁₂": 121, "elastic constant C₄₄": 100}, "minus_measured": {"bulk modulus": 12, "elastic constant C₁₁": 12, "elastic constant C₁₂": 11, "elastic constant C₄₄": 18}, "vCPU_hours": 2.7, "longest_run": "Our DFT code, HSEsol single point for the elastic constants (2 atoms, 2,916 k-points): 3.0 min on 16 vCPUs (AMD EPYC)", "notes_on_the_results": {"notes": ["r²SCAN has next to no gap there, so that correction is rough.", "With 2,916 k-points on the coarse mesh in place of 2,048, the bulk and shear moduli are 128 and 44.7 GPa, and single strains' stiffnesses move by up to 20%."]}}, {"method": "r²SCAN0", "program": "our DFT code", "structure_from": "r²SCAN0", "calculation": "small strains in a hybrid", "caution": "Some of these results are doubtful; see the notes after them.", "values": {"bulk modulus": 126}, "minus_measured": {"bulk modulus": 10}, "vCPU_hours": 4.6, "longest_run": "Our DFT code, r²SCAN0 single point for the elastic constants (2 atoms, 2,916 k-points): 5.8 min on 16 vCPUs (Intel Xeon)", "notes_on_the_results": {"notes": ["The stiffness against some strain depends too strongly on the k-mesh.", "With 2,916 k-points on the coarse mesh in place of 2,197, the bulk and shear moduli are 125 and 48.1 GPa, and single strains' stiffnesses move by up to 198%."]}}, {"method": "r²SCANh", "program": "our DFT code", "structure_from": "r²SCANh", "calculation": "small strains in a hybrid", "notes": ["Our DFT code strained the relaxed crystal in r²SCANh. Its stresses are corrected for a coarse k-mesh by runs of r²SCAN.", "With unscreened exchange a metal's shear constants may be further off."], "caution": "Some of these results are doubtful; see the notes after them.", "values": {"bulk modulus": 132, "elastic constant C₁₁": 144, "elastic constant C₁₂": 126, "elastic constant C₄₄": 101}, "minus_measured": {"bulk modulus": 16, "elastic constant C₁₁": 15, "elastic constant C₁₂": 16, "elastic constant C₄₄": 19}, "vCPU_hours": 2.7, "longest_run": "Our DFT code, r²SCANh relaxation in a fixed cell for the elastic constants (2 atoms, 2,048 k-points, 1 step): 2.9 min on 16 vCPUs (AMD EPYC)", "notes_on_the_results": {"notes": ["r²SCAN has next to no gap there, so that correction is rough.", "With 2,916 k-points on the coarse mesh in place of 2,048, the bulk and shear moduli are 132 and 44.6 GPa, and single strains' stiffnesses move by up to 23%."]}}], "the RPA": [{"method": "RPA", "program": "VASP 6.6.1; our DFT code", "structure_from": "r²SCAN", "calculation": "the RPA on the bulk modulus", "uncertainty_of_the_calculation": {"bulk modulus": 14}, "values": {"bulk modulus": 118}, "minus_measured": {"bulk modulus": 2}}]}, "without_a_value": [{"methods": ["AFQMC on the volume, on r²SCAN in our DFT code"], "why": "Our set-up doesn't run it: As it's set up here, AFQMC walks closed shells at one k-point, so it takes only an insulator without moments, and this crystal isn't one."}, {"methods": ["quasi-harmonic phonons (functional: PBEsol), on r²SCAN in our DFT code"], "why": "It ran, and gave no value of this that we count."}, {"methods": ["quasi-harmonic phonons in a learned potential (potential: PET-OMAD), on r²SCAN in our DFT code"], "why": "It ran, and gave no value of this that we count. Its report says: Thermal expansion, quasi-harmonic to first order, in the learned potential PET-OMAD, which learned PBEsol: not settled, since on a structure that the potential relaxed and DFT didn't, the crystal's phonons, averaged over its pulls and pushes, have an imaginary mode of 25i cm⁻¹ at q = (0.47, 0.47, 0.03), which has 56% of its kinetic energy on Cu. It may be unstable, or turn so under a slight strain, but a potential can also invent such a mode."}, {"methods": ["quasi-harmonic phonons in a learned potential (potential: PET-OMat), on r²SCAN in our DFT code"], "why": "It ran, and gave no value of this that we count. Its report says: Thermal expansion, quasi-harmonic to first order, in the learned potential PET-OMat, which learned PBE: not settled, since on a structure that the potential relaxed and DFT didn't, the crystal's phonons, averaged over its pulls and pushes, have an imaginary mode of 17i cm⁻¹ at q = (0.47, 0.47, 0.03), which has 56% of its kinetic energy on Cu. It may be unstable, or turn so under a slight strain, but a potential can also invent such a mode."}, {"methods": ["small strains in a hybrid, on PBE0 in our DFT code"], "why": "It ran, and gave no value of this that we count. Its report says: There are no reliable elastic constants in PBE0. The stiffness against some strain depends too strongly on the k-mesh."}, {"methods": ["small strains in a hybrid, on B3LYP in our DFT code"], "why": "It ran, and gave no value of this that we count. Its report says: There are no reliable elastic constants in B3LYP. The stiffness against some strain depends too strongly on the k-mesh."}]}